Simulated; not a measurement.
{"formula": "LiF", "space_group": "Fm-3m", "property": "thermal expansion", "units": {"linear thermal expansion": "10⁻⁶/K"}, "notes": ["The starting structure is a measured one from the Crystallography Open Database, with 2 atoms in the primitive cell.", "A method without structure_from relaxed the crystal itself. Its time sums all of its runs on this crystal, with any search of magnetic orders. A method with structure_from starts from that ground state, whose runs its time leaves out, and so does one with relaxed_again_from, which then relaxes the crystal by its own method. Runs on elements and free atoms, which many crystals share, are mostly left out too. Machines differ, so like runs' times can differ severalfold. K-points are counted before symmetry."], "notes_on_several_methods": [{"methods": "all", "note": "This first-order formula was chosen here over the full quasi-harmonic one because it matched measured expansions better, and this crystal may have been among those compared."}], "measured": [{"quantity": "linear thermal expansion", "value": 34.1, "conditions": "at 303 K, by x-ray diffraction", "source": "Pathak et al., 1963"}, {"quantity": "Grüneisen parameter", "value": 1.63, "conditions": "from expansion, stiffness and heat capacity", "source": "assessed by Jones, thesis, 1976"}], "calculated": {"learned potentials": [{"method": "PET-MAD, quasi-harmonic to first order, on a structure that the potential relaxed and DFT didn't, at 300 K", "program": "the learned potential PET-MAD", "relaxed_again_from": "r²SCAN", "calculation": "quasi-harmonic phonons in a learned potential", "values": {"linear thermal expansion": 36.7, "Grüneisen parameter": 1.71}, "minus_measured": {"linear thermal expansion": 2.6, "Grüneisen parameter": 0.08}, "vCPU_hours": 0.06, "longest_run": "The learned potential PET-MAD, relaxation, and quasi-harmonic phonons in supercells (2-atom unit cell): 38 s on 4 vCPUs (Intel Xeon)"}, {"method": "PET-OMAD, quasi-harmonic to first order, on a structure that the potential relaxed and DFT didn't, at 300 K", "program": "the learned potential PET-OMAD", "relaxed_again_from": "r²SCAN", "calculation": "quasi-harmonic phonons in a learned potential", "values": {"linear thermal expansion": 55.1, "Grüneisen parameter": 1.99}, "minus_measured": {"linear thermal expansion": 21.0, "Grüneisen parameter": 0.36}, "vCPU_hours": 0.037, "longest_run": "The learned potential PET-OMAD, relaxation, and quasi-harmonic phonons in supercells (2-atom unit cell): 21 s on 4 vCPUs (Intel Xeon)"}, {"method": "PET-OMat, quasi-harmonic to first order, on a structure that the potential relaxed and DFT didn't, at 300 K", "program": "the learned potential PET-OMat", "relaxed_again_from": "r²SCAN", "calculation": "quasi-harmonic phonons in a learned potential", "values": {"linear thermal expansion": 47.1, "Grüneisen parameter": 2.13}, "minus_measured": {"linear thermal expansion": 13.0, "Grüneisen parameter": 0.5}, "vCPU_hours": 0.04, "longest_run": "The learned potential PET-OMat, relaxation, and quasi-harmonic phonons in supercells (2-atom unit cell): 29 s on 4 vCPUs (Intel Xeon)"}], "GGAs": [{"method": "PBEsol, quasi-harmonic to first order, at 300 K, on the crystal relaxed again in that", "program": "The DFT code; the learned potential PET-OMAD; the learned potential PET-MAD; the learned potential PET-OMat", "relaxed_again_from": "r²SCAN", "calculation": "quasi-harmonic phonons", "notes": ["Learned potentials only chose its wavevectors and screened its stability."], "values": {"linear thermal expansion": 37.8, "Grüneisen parameter": 1.8}, "minus_measured": {"linear thermal expansion": 3.7, "Grüneisen parameter": 0.17}, "vCPU_hours": 0.14, "longest_run": "PBEsol single point (8 atoms, 128 k-points): 13 s on 4 vCPUs (Intel Xeon)"}], "meta-GGAs": [{"method": "r²SCAN, quasi-harmonic to first order, at 300 K", "program": "The DFT code; the learned potential PET-OMAD; the learned potential PET-MAD; the learned potential PET-OMat", "structure_from": "r²SCAN", "calculation": "quasi-harmonic phonons", "notes": ["Learned potentials only chose its wavevectors and screened its stability."], "values": {"linear thermal expansion": 34.0, "Grüneisen parameter": 1.74}, "minus_measured": {"linear thermal expansion": -0.1, "Grüneisen parameter": 0.11}, "vCPU_hours": 0.24, "longest_run": "r²SCAN single point (8 atoms, 160 k-points): 21 s on 4 vCPUs (Intel Xeon)"}]}}